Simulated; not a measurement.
{"formula": "TaRh3", "space_group": "Pm-3m", "property": "cell", "units": {"volume": "Å³ per atom", "a": "Å"}, "notes": ["The measured volume is a single paper's, mostly at room temperature, and other papers' can differ from it by 1 or 2%.", "A calculated cell leaves out zero-point and thermal expansion, unless its method names them.", "The starting structure is a measured one from the Crystallography Open Database, with 4 atoms in the primitive cell.", "Each ground state has the lowest of a few collinear magnetic orders, which needn't be the real crystal's.", "A method without structure_from relaxed the crystal itself. Its time sums all of its runs on this crystal, with any search of magnetic orders. A method with structure_from starts from that ground state, whose runs its time leaves out, and so does one with relaxed_again_from, which then relaxes the crystal by its own method. Runs on elements and free atoms, which many crystals share, are mostly left out too. Machines differ, so like runs' times can differ severalfold. K-points are counted before symmetry."], "measured": [{"quantity": "volume", "value": 14.38, "conditions": "at an unlisted temperature", "source": "Transactions of the American Institute of Mining, Metallurgical and Petroleum Engineers 215, 976, 1959; COD 1537859"}, {"quantity": "a", "value": 3.86, "conditions": "at an unlisted temperature", "source": "Transactions of the American Institute of Mining, Metallurgical and Petroleum Engineers 215, 976, 1959; COD 1537859"}], "calculated": {"learned potentials": [{"method": "MACE-MPA-0 (a learned potential that was trained on PBE), at its own relaxed structure and not DFT's", "program": "UPET 0.3.1; MACE 0.3.16; ASE 3.30", "calculation": "a look by learned potentials", "values": {"volume": 14.86}, "minus_measured": {"volume": 0.48}, "vCPU_hours": 0.23, "longest_run": "The learned potentials MACE-MPA-0, PET-MAD, PET-OMat and PET-OMATPES, relaxation in each (12 atoms): 26 s on 4 vCPUs (AMD EPYC)", "time_is_shared_with": ["PET-MAD", "PET-OMATPES", "PET-OMat"]}, {"method": "PET-MAD (a learned potential that was trained on r²SCAN), at its own relaxed structure and not DFT's", "program": "UPET 0.3.1; MACE 0.3.16; ASE 3.30", "calculation": "a look by learned potentials", "values": {"volume": 14.47}, "minus_measured": {"volume": 0.09}, "vCPU_hours": 0.23, "longest_run": "The learned potentials MACE-MPA-0, PET-MAD, PET-OMat and PET-OMATPES, relaxation in each (12 atoms): 26 s on 4 vCPUs (AMD EPYC)", "time_is_shared_with": ["PET-OMATPES", "PET-OMat", "MACE-MPA-0"]}, {"method": "PET-OMat (a learned potential that was trained on PBE), at its own relaxed structure and not DFT's", "program": "UPET 0.3.1; MACE 0.3.16; ASE 3.30", "calculation": "a look by learned potentials", "values": {"volume": 14.75}, "minus_measured": {"volume": 0.37}, "vCPU_hours": 0.23, "longest_run": "The learned potentials MACE-MPA-0, PET-MAD, PET-OMat and PET-OMATPES, relaxation in each (12 atoms): 26 s on 4 vCPUs (AMD EPYC)", "time_is_shared_with": ["PET-MAD", "PET-OMATPES", "MACE-MPA-0"]}, {"method": "PET-OMATPES (a learned potential that was trained on r²SCAN), at its own relaxed structure and not DFT's", "program": "UPET 0.3.1; MACE 0.3.16; ASE 3.30", "calculation": "a look by learned potentials", "values": {"volume": 14.48}, "minus_measured": {"volume": 0.1}, "vCPU_hours": 0.23, "longest_run": "The learned potentials MACE-MPA-0, PET-MAD, PET-OMat and PET-OMATPES, relaxation in each (12 atoms): 26 s on 4 vCPUs (AMD EPYC)", "time_is_shared_with": ["PET-MAD", "PET-OMat", "MACE-MPA-0"]}], "the local density approximation": [{"method": "LDA", "program": "our DFT code", "values": {"volume": 13.93, "a": 3.82}, "minus_measured": {"volume": -0.45, "a": -0.04}, "volume_above_measured_percent": -3.1, "magnetic_order": "none", "vCPU_hours": 0.044, "longest_run": "Our DFT code, LDA relaxation (4 atoms, 3,456 k-points, 4 steps): 8 s on 4 vCPUs (AMD EPYC)"}], "GGAs": [{"method": "AM05", "program": "VASP 6.6.1", "values": {"volume": 14.14, "a": 3.839}, "minus_measured": {"volume": -0.24, "a": -0.021}, "volume_above_measured_percent": -1.6, "magnetic_order": "none"}, {"method": "BLYP", "program": "our DFT code", "values": {"volume": 15.41, "a": 3.95}, "minus_measured": {"volume": 1.03, "a": 0.09}, "volume_above_measured_percent": 7.2, "magnetic_order": "none", "vCPU_hours": 0.048, "longest_run": "Our DFT code, BLYP relaxation (4 atoms, 3,456 k-points, 4 steps): 14 s on 4 vCPUs (Intel Xeon)"}, {"method": "PBE", "program": "VASP 6.6.1", "values": {"volume": 14.73, "a": 3.892}, "minus_measured": {"volume": 0.35, "a": 0.032}, "volume_above_measured_percent": 2.5, "magnetic_order": "none"}, {"method": "PBE", "program": "our DFT code", "values": {"volume": 14.73, "a": 3.892}, "minus_measured": {"volume": 0.35, "a": 0.032}, "volume_above_measured_percent": 2.5, "magnetic_order": "none", "vCPU_hours": 0.046, "longest_run": "Our DFT code, PBE relaxation (4 atoms, 3,456 k-points, 5 steps): 11 s on 4 vCPUs (Intel Xeon)"}, {"method": "PBEsol", "program": "our DFT code", "values": {"volume": 14.22, "a": 3.846}, "minus_measured": {"volume": -0.16, "a": -0.014}, "volume_above_measured_percent": -1.1, "magnetic_order": "none", "vCPU_hours": 0.042, "longest_run": "Our DFT code, PBEsol relaxation (4 atoms, 3,456 k-points, 4 steps): 9 s on 4 vCPUs (AMD EPYC)"}, {"method": "PBEsol", "program": "VASP 6.6.1", "values": {"volume": 14.22, "a": 3.846}, "minus_measured": {"volume": -0.16, "a": -0.014}, "volume_above_measured_percent": -1.1, "magnetic_order": "none"}, {"method": "revPBE", "program": "our DFT code", "values": {"volume": 14.91, "a": 3.907}, "minus_measured": {"volume": 0.53, "a": 0.047}, "volume_above_measured_percent": 3.7, "magnetic_order": "none", "vCPU_hours": 0.042, "longest_run": "Our DFT code, revPBE relaxation (4 atoms, 3,456 k-points, 4 steps): 10 s on 4 vCPUs (Intel Xeon)"}, {"method": "RPBE", "program": "our DFT code", "values": {"volume": 14.98, "a": 3.913}, "minus_measured": {"volume": 0.6, "a": 0.053}, "volume_above_measured_percent": 4.2, "magnetic_order": "none", "vCPU_hours": 0.043, "longest_run": "Our DFT code, RPBE relaxation (4 atoms, 3,456 k-points, 4 steps): 9 s on 4 vCPUs (Intel Xeon)"}], "GGAs with dispersion forces": [{"method": "BEEF-vdW", "program": "VASP 6.6.1", "values": {"volume": 14.9, "a": 3.907}, "minus_measured": {"volume": 0.52, "a": 0.047}, "volume_above_measured_percent": 3.7, "magnetic_order": "none"}, {"method": "optB86b-vdW", "program": "VASP 6.6.1", "values": {"volume": 14.46, "a": 3.868}, "minus_measured": {"volume": 0.08, "a": 0.008}, "volume_above_measured_percent": 0.6, "magnetic_order": "none"}, {"method": "optB88-vdW", "program": "VASP 6.6.1", "values": {"volume": 14.72, "a": 3.891}, "minus_measured": {"volume": 0.34, "a": 0.031}, "volume_above_measured_percent": 2.4, "magnetic_order": "none"}, {"method": "PBE+D3", "program": "our DFT code", "values": {"volume": 14.33, "a": 3.856}, "minus_measured": {"volume": -0.05, "a": -0.004}, "volume_above_measured_percent": -0.3, "magnetic_order": "none", "vCPU_hours": 0.042, "longest_run": "Our DFT code, PBE+D3 relaxation (4 atoms, 3,456 k-points, 4 steps): 8 s on 4 vCPUs (AMD EPYC)"}, {"method": "rev-vdW-DF2", "program": "VASP 6.6.1", "values": {"volume": 14.5, "a": 3.871}, "minus_measured": {"volume": 0.12, "a": 0.011}, "volume_above_measured_percent": 0.8, "magnetic_order": "none"}, {"method": "revPBE+D3", "program": "our DFT code", "values": {"volume": 14.15, "a": 3.839}, "minus_measured": {"volume": -0.23, "a": -0.021}, "volume_above_measured_percent": -1.6, "magnetic_order": "none", "vCPU_hours": 0.044, "longest_run": "Our DFT code, revPBE+D3 relaxation (4 atoms, 3,456 k-points, 4 steps): 10 s on 4 vCPUs (Intel Xeon)"}, {"method": "rVV10", "program": "VASP 6.6.1", "values": {"volume": 15.11, "a": 3.924}, "minus_measured": {"volume": 0.73, "a": 0.064}, "volume_above_measured_percent": 5.1, "magnetic_order": "none"}, {"method": "vdW-DF-cx", "program": "VASP 6.6.1", "values": {"volume": 14.29, "a": 3.852}, "minus_measured": {"volume": -0.09, "a": -0.008}, "volume_above_measured_percent": -0.6, "magnetic_order": "none"}, {"method": "vdW-DF2", "program": "VASP 6.6.1", "values": {"volume": 15.88, "a": 3.99}, "minus_measured": {"volume": 1.5, "a": 0.13}, "volume_above_measured_percent": 10.4, "magnetic_order": "none"}, {"method": "vdW-DF3-opt2", "program": "VASP 6.6.1", "values": {"volume": 14.46, "a": 3.867}, "minus_measured": {"volume": 0.08, "a": 0.007}, "volume_above_measured_percent": 0.6, "magnetic_order": "none"}], "meta-GGAs": [{"method": "LAK", "program": "VASP 6.6.1", "values": {"volume": 15.03, "a": 3.917}, "minus_measured": {"volume": 0.65, "a": 0.057}, "volume_above_measured_percent": 4.5, "magnetic_order": "none"}, {"method": "MS2", "program": "VASP 6.6.1", "values": {"volume": 14.23, "a": 3.847}, "minus_measured": {"volume": -0.15, "a": -0.013}, "volume_above_measured_percent": -1.0, "magnetic_order": "none"}, {"method": "OFR2", "program": "VASP 6.6.1", "values": {"volume": 14.27, "a": 3.85}, "minus_measured": {"volume": -0.11, "a": -0.01}, "volume_above_measured_percent": -0.8, "magnetic_order": "none"}, {"method": "revTPSS", "program": "VASP 6.6.1", "values": {"volume": 14.24, "a": 3.848}, "minus_measured": {"volume": -0.14, "a": -0.012}, "volume_above_measured_percent": -0.9, "magnetic_order": "none"}, {"method": "r²SCAN", "program": "our DFT code", "values": {"volume": 14.42, "a": 3.864}, "minus_measured": {"volume": 0.04, "a": 0.004}, "volume_above_measured_percent": 0.3, "magnetic_order": "none", "vCPU_hours": 0.059, "longest_run": "Our DFT code, r²SCAN relaxation (4 atoms, 3,456 k-points, 4 steps): 12 s on 4 vCPUs (Intel Xeon)"}, {"method": "r²SCAN", "program": "VASP 6.6.1", "values": {"volume": 14.42, "a": 3.864}, "minus_measured": {"volume": 0.04, "a": 0.004}, "volume_above_measured_percent": 0.3, "magnetic_order": "none"}, {"method": "r²SCAN", "program": "ABINIT 10.8.3", "values": {"volume": 14.46, "a": 3.867}, "minus_measured": {"volume": 0.08, "a": 0.007}, "volume_above_measured_percent": 0.6, "magnetic_order": "none"}, {"method": "r²SCAN+D3", "program": "our DFT code", "values": {"volume": 14.24, "a": 3.848}, "minus_measured": {"volume": -0.14, "a": -0.012}, "volume_above_measured_percent": -0.9, "magnetic_order": "none", "vCPU_hours": 0.043, "longest_run": "Our DFT code, r²SCAN+D3 relaxation (4 atoms, 3,456 k-points, 5 steps): 10 s on 4 vCPUs (AMD EPYC)"}, {"method": "r²SCAN+D4", "program": "our DFT code", "values": {"volume": 14.32, "a": 3.854}, "minus_measured": {"volume": -0.06, "a": -0.006}, "volume_above_measured_percent": -0.4, "magnetic_order": "none", "vCPU_hours": 0.051, "longest_run": "Our DFT code, r²SCAN+D4 relaxation (4 atoms, 3,456 k-points, 4 steps): 13 s on 4 vCPUs (Intel Xeon)"}, {"method": "r²SCAN+rVV10", "program": "our DFT code", "values": {"volume": 14.29, "a": 3.852}, "minus_measured": {"volume": -0.09, "a": -0.008}, "volume_above_measured_percent": -0.6, "magnetic_order": "none", "vCPU_hours": 0.081, "longest_run": "Our DFT code, r²SCAN+rVV10 relaxation (4 atoms, 3,456 k-points, 5 steps): 8 s on 16 vCPUs (Intel Xeon)"}, {"method": "r²SCAN-L", "program": "VASP 6.6.1", "values": {"volume": 14.7, "a": 3.889}, "minus_measured": {"volume": 0.32, "a": 0.029}, "volume_above_measured_percent": 2.3, "magnetic_order": "none"}, {"method": "SCAN", "program": "VASP 6.6.1", "values": {"volume": 14.21, "a": 3.845}, "minus_measured": {"volume": -0.17, "a": -0.015}, "volume_above_measured_percent": -1.2, "magnetic_order": "none"}], "hybrid functionals": [{"method": "B3LYP", "program": "our DFT code", "values": {"volume": 14.86, "a": 3.903}, "minus_measured": {"volume": 0.48, "a": 0.043}, "volume_above_measured_percent": 3.4, "magnetic_order": "none", "vCPU_hours": 1.6, "longest_run": "Our DFT code, B3LYP relaxation (4 atoms, 500 k-points, 5 steps): 2.5 min on 16 vCPUs (Intel Xeon)"}, {"method": "HSE06", "program": "our DFT code", "values": {"volume": 14.25, "a": 3.848}, "minus_measured": {"volume": -0.13, "a": -0.012}, "volume_above_measured_percent": -0.9, "magnetic_order": "none", "vCPU_hours": 1.0, "longest_run": "Our DFT code, HSE06 relaxation (4 atoms, 500 k-points, 5 steps): 77 s on 16 vCPUs (Intel Xeon)"}, {"method": "HSE06", "program": "VASP 6.6.1", "values": {"volume": 14.2, "a": 3.844}, "minus_measured": {"volume": -0.18, "a": -0.016}, "volume_above_measured_percent": -1.3, "magnetic_order": "none"}, {"method": "HSE06+D3", "program": "our DFT code", "values": {"volume": 13.75, "a": 3.803}, "minus_measured": {"volume": -0.63, "a": -0.057}, "volume_above_measured_percent": -4.3, "magnetic_order": "none", "vCPU_hours": 1.3, "longest_run": "Our DFT code, HSE06+D3 relaxation (4 atoms, 500 k-points, 5 steps): 2.1 min on 16 vCPUs (Intel Xeon)"}, {"method": "HSEsol", "program": "our DFT code", "values": {"volume": 13.95, "a": 3.821}, "minus_measured": {"volume": -0.43, "a": -0.039}, "volume_above_measured_percent": -3.0, "magnetic_order": "none", "vCPU_hours": 1.1, "longest_run": "Our DFT code, HSEsol relaxation (4 atoms, 500 k-points, 5 steps): 88 s on 16 vCPUs (Intel Xeon)"}, {"method": "PBE0", "program": "our DFT code", "values": {"volume": 14.27, "a": 3.85}, "minus_measured": {"volume": -0.11, "a": -0.01}, "volume_above_measured_percent": -0.7, "magnetic_order": "ferromagnetic, too faint to trust", "vCPU_hours": 2.8, "longest_run": "Our DFT code, PBE0 relaxation (4 atoms, 500 k-points, spin-polarised, 4 steps): 4.5 min on 16 vCPUs (Intel Xeon)"}, {"method": "r²SCAN0", "program": "our DFT code", "values": {"volume": 14.1, "a": 3.835}, "minus_measured": {"volume": -0.28, "a": -0.025}, "volume_above_measured_percent": -2.0, "magnetic_order": "none", "vCPU_hours": 15, "longest_run": "Our DFT code, r²SCAN0 single point (4 atoms, 1,372 k-points, spin-polarised): 11 min on 16 vCPUs (Intel Xeon)"}, {"method": "r²SCANh", "program": "our DFT code", "values": {"volume": 14.29, "a": 3.852}, "minus_measured": {"volume": -0.09, "a": -0.008}, "volume_above_measured_percent": -0.6, "magnetic_order": "none", "vCPU_hours": 1.1, "longest_run": "Our DFT code, r²SCANh single point (4 atoms, 500 k-points, spin-polarised): 75 s on 16 vCPUs (AMD EPYC)"}]}}